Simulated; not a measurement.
{"formula": "TmPO4", "space_group": "I4_1/amd", "property": "formation and cohesive energy", "units": {"formation energy": "eV per atom"}, "notes": ["A measured enthalpy of formation is usually for about 298 K, and from the elements in their standard states. It includes zero-point motion and the heat that the compound and its elements take up from 0 K, which a calculated formation energy leaves out.", "The measured volume is a single paper's, mostly at room temperature, and other papers' can differ from it by 1 or 2%.", "The starting structure is a measured one from the Crystallography Open Database, with 12 atoms in the primitive cell.", "Our PAW files hold the 4f electrons of Tm in the core, as those of a trivalent ion, so its 4f moments and levels are left out unless a method treats that shell by name.", "A method without structure_from relaxed the crystal itself. Its time sums all of its runs on this crystal, with any search of magnetic orders. A method with structure_from starts from that ground state, whose runs its time leaves out, and so does one with relaxed_again_from, which then relaxes the crystal by its own method. Runs on elements and free atoms, which many crystals share, are mostly left out too. Machines differ, so like runs' times can differ severalfold. K-points are counted before symmetry."], "measured": [{"quantity": "enthalpy of formation", "value": -3.394, "conditions": "at 298 K, by oxide-melt solution calorimetry, taken here to be of the form with space group I4_1/amd", "source": "quoted by Gysi et al., Chemical Geology, 2021", "remark": "Measured enthalpies take phosphorus as white or red, and white lies well above the black form that is calculated."}], "calculated": {"the local density approximation": [{"method": "LDA", "program": "our DFT code", "notes": ["Its PAW files were made for PBE, and in tests two programs' LDA formation energies typically differed by 0.01 eV per atom, and by 0.02 in oxides."], "values": {"formation energy": -3.449}, "minus_measured": {"formation energy": -0.055}, "volume_above_measured_percent": -4.7, "vCPU_hours": 0.031, "longest_run": "Our DFT code, LDA relaxation (12 atoms, 4×4×4 k-mesh, 9 steps): 14 s on 4 vCPUs (AMD EPYC)"}], "GGAs": [{"method": "BLYP", "program": "our DFT code", "values": {"formation energy": -3.076}, "minus_measured": {"formation energy": 0.318}, "volume_above_measured_percent": 4.4, "vCPU_hours": 0.036, "longest_run": "Our DFT code, BLYP relaxation (12 atoms, 4×4×4 k-mesh, 9 steps): 13 s on 4 vCPUs (AMD EPYC)"}, {"method": "PBE", "program": "our DFT code", "values": {"formation energy": -3.035}, "minus_measured": {"formation energy": 0.359}, "volume_above_measured_percent": 1.9, "vCPU_hours": 0.034, "longest_run": "Our DFT code, PBE relaxation (12 atoms, 4×4×4 k-mesh, 8 steps): 13 s on 4 vCPUs (AMD EPYC)"}, {"method": "PBEsol", "program": "our DFT code", "values": {"formation energy": -3.153}, "minus_measured": {"formation energy": 0.241}, "volume_above_measured_percent": -1.6, "vCPU_hours": 0.027, "longest_run": "Our DFT code, PBEsol relaxation (12 atoms, 4×4×4 k-mesh, 6 steps): 10 s on 4 vCPUs (AMD EPYC)"}, {"method": "revPBE", "program": "our DFT code", "values": {"formation energy": -2.864}, "minus_measured": {"formation energy": 0.53}, "volume_above_measured_percent": 4.3, "vCPU_hours": 0.034, "longest_run": "Our DFT code, revPBE relaxation (12 atoms, 4×4×4 k-mesh, 9 steps): 13 s on 4 vCPUs (AMD EPYC)"}, {"method": "RPBE", "program": "our DFT code", "values": {"formation energy": -2.848}, "minus_measured": {"formation energy": 0.546}, "volume_above_measured_percent": 5.2, "vCPU_hours": 0.04, "longest_run": "Our DFT code, RPBE relaxation (12 atoms, 4×4×4 k-mesh, 9 steps): 17 s on 4 vCPUs (AMD EPYC)"}], "GGAs with dispersion forces": [{"method": "BEEF-vdW", "program": "VASP 6.6.1", "values": {"formation energy": -3.051}, "minus_measured": {"formation energy": 0.343}, "volume_above_measured_percent": 2.5}, {"method": "optB86b-vdW", "program": "VASP 6.6.1", "values": {"formation energy": -3.212}, "minus_measured": {"formation energy": 0.182}, "volume_above_measured_percent": -0.2}, {"method": "optB88-vdW", "program": "VASP 6.6.1", "values": {"formation energy": -3.264}, "minus_measured": {"formation energy": 0.13}, "volume_above_measured_percent": 0.4}, {"method": "PBE+D3", "program": "our DFT code", "values": {"formation energy": -3.113}, "minus_measured": {"formation energy": 0.281}, "volume_above_measured_percent": -0.2, "vCPU_hours": 0.03, "longest_run": "Our DFT code, PBE+D3 relaxation (12 atoms, 4×4×4 k-mesh, 8 steps): 13 s on 4 vCPUs (AMD EPYC)"}, {"method": "rev-vdW-DF2", "program": "VASP 6.6.1", "values": {"formation energy": -3.196}, "minus_measured": {"formation energy": 0.198}, "volume_above_measured_percent": -0.1}, {"method": "revPBE+D3", "program": "our DFT code", "values": {"formation energy": -3.017}, "minus_measured": {"formation energy": 0.377}, "volume_above_measured_percent": 0.0, "vCPU_hours": 0.029, "longest_run": "Our DFT code, revPBE+D3 relaxation (12 atoms, 4×4×4 k-mesh, 7 steps): 10 s on 4 vCPUs (AMD EPYC)"}, {"method": "rVV10", "program": "VASP 6.6.1", "values": {"formation energy": -3.173}, "minus_measured": {"formation energy": 0.221}, "volume_above_measured_percent": 2.1}, {"method": "vdW-DF-cx", "program": "VASP 6.6.1", "values": {"formation energy": -3.168}, "minus_measured": {"formation energy": 0.226}, "volume_above_measured_percent": -0.9}, {"method": "vdW-DF2", "program": "VASP 6.6.1", "values": {"formation energy": -3.201}, "minus_measured": {"formation energy": 0.193}, "volume_above_measured_percent": 5.3}, {"method": "vdW-DF3-opt2", "program": "VASP 6.6.1", "values": {"formation energy": -3.234}, "minus_measured": {"formation energy": 0.16}, "volume_above_measured_percent": -0.6}], "meta-GGAs": [{"method": "LAK", "program": "VASP 6.6.1", "values": {"formation energy": -3.333}, "minus_measured": {"formation energy": 0.061}, "volume_above_measured_percent": 0.0}, {"method": "MS2", "program": "VASP 6.6.1", "values": {"formation energy": -3.134}, "minus_measured": {"formation energy": 0.26}, "volume_above_measured_percent": -1.8, "notes_on_the_results": {"notes": ["Its formation energy is from hcp Tm (space group P6_3/mmc), black P (space group Cmce; measured enthalpies usually start from red P or else from white P, which lies higher) and O₂ molecules."]}}, {"method": "revTPSS", "program": "VASP 6.6.1", "notes": ["In our tests this functional took one or more elements, which it isn't run on, to energies that seem too low by over 0.1 eV per atom. A compound could do the same."], "values": {"formation energy": -3.083}, "minus_measured": {"formation energy": 0.311}, "volume_above_measured_percent": 0.0, "notes_on_the_results": {"notes": ["Its formation energy is from hcp Tm (space group P6_3/mmc), black P (space group Cmce; measured enthalpies usually start from red P or else from white P, which lies higher) and O₂ molecules."]}}, {"method": "r²SCAN", "program": "our DFT code", "values": {}, "minus_measured": {}, "volume_above_measured_percent": -1.3, "vCPU_hours": 0.036, "longest_run": "Our DFT code, r²SCAN single point (12 atoms, 4×4×4 k-mesh, spin-polarised): 7 s on 4 vCPUs (AMD EPYC)"}, {"method": "r²SCAN", "program": "VASP 6.6.1", "values": {}, "minus_measured": {}, "volume_above_measured_percent": -1.3}, {"method": "r²SCAN+D3", "program": "our DFT code", "values": {"formation energy": -3.384}, "minus_measured": {"formation energy": 0.01}, "volume_above_measured_percent": -2.1, "vCPU_hours": 0.036, "longest_run": "Our DFT code, r²SCAN+D3 single point (12 atoms, 4×4×4 k-mesh, spin-polarised): 7 s on 4 vCPUs (AMD EPYC)"}, {"method": "r²SCAN+D4", "program": "our DFT code", "values": {"formation energy": -3.393}, "minus_measured": {"formation energy": 0.001}, "volume_above_measured_percent": -2.0, "vCPU_hours": 0.037, "longest_run": "Our DFT code, r²SCAN+D4 relaxation (12 atoms, 4×4×4 k-mesh, 6 steps): 8 s on 4 vCPUs (AMD EPYC)"}, {"method": "r²SCAN+rVV10", "program": "our DFT code", "values": {}, "minus_measured": {}, "volume_above_measured_percent": -2.2, "vCPU_hours": 0.038, "longest_run": "Our DFT code, r²SCAN+rVV10 relaxation (12 atoms, 4×4×4 k-mesh, 6 steps): 10 s on 4 vCPUs (AMD EPYC)"}, {"method": "SCAN", "program": "VASP 6.6.1", "values": {"formation energy": -3.347}, "minus_measured": {"formation energy": 0.047}, "volume_above_measured_percent": -2.4, "notes_on_the_results": {"notes": ["Its formation energy is from hcp Tm (space group P6_3/mmc, with weak ferromagnetic 5d moments in SCAN), black P (space group Cmce; measured enthalpies usually start from red P or else from white P, which lies higher) and O₂ molecules."]}}], "hybrid functionals": [{"method": "B3LYP", "program": "our DFT code", "values": {"formation energy": -3.283}, "minus_measured": {"formation energy": 0.111}, "volume_above_measured_percent": 1.3, "vCPU_hours": 0.31, "longest_run": "Our DFT code, B3LYP relaxation (12 atoms, 3×3×3 k-mesh, 6 steps): 46 s on 16 vCPUs (AMD EPYC)"}, {"method": "HSE06", "program": "our DFT code", "values": {"formation energy": -3.206}, "minus_measured": {"formation energy": 0.188}, "volume_above_measured_percent": -0.9, "vCPU_hours": 0.3, "longest_run": "Our DFT code, HSE06 relaxation (12 atoms, 3×3×3 k-mesh, 5 steps): 47 s on 16 vCPUs (Intel Xeon)"}, {"method": "HSE06+D3", "program": "our DFT code", "values": {}, "minus_measured": {}, "volume_above_measured_percent": -2.9, "vCPU_hours": 0.52, "longest_run": "Our DFT code, HSE06+D3 relaxation (12 atoms, 3×3×3 k-mesh, 5 steps): 86 s on 16 vCPUs (Intel Xeon)"}, {"method": "HSEsol", "program": "our DFT code", "values": {"formation energy": -3.314}, "minus_measured": {"formation energy": 0.08}, "volume_above_measured_percent": -3.3, "vCPU_hours": 0.37, "longest_run": "Our DFT code, HSEsol relaxation (12 atoms, 3×3×3 k-mesh, 5 steps): 60 s on 16 vCPUs (Intel Xeon)"}, {"method": "PBE0", "program": "our DFT code", "values": {}, "minus_measured": {}, "volume_above_measured_percent": -0.9, "vCPU_hours": 0.47, "longest_run": "Our DFT code, PBE0 relaxation (12 atoms, 3×3×3 k-mesh, 5 steps): 85 s on 16 vCPUs (AMD EPYC)"}, {"method": "r²SCAN0", "program": "our DFT code", "values": {"formation energy": -3.418}, "minus_measured": {"formation energy": -0.024}, "volume_above_measured_percent": -2.7, "vCPU_hours": 0.76, "longest_run": "Our DFT code, r²SCAN0 relaxation (12 atoms, 3×3×3 k-mesh, 6 steps): 87 s on 16 vCPUs (Intel Xeon)"}, {"method": "r²SCANh", "program": "our DFT code", "values": {"formation energy": -3.374}, "minus_measured": {"formation energy": 0.02}, "volume_above_measured_percent": -1.9, "vCPU_hours": 0.3, "longest_run": "Our DFT code, r²SCANh relaxation (12 atoms, 3×3×3 k-mesh, 4 steps): 30 s on 16 vCPUs (AMD EPYC)"}]}, "without_a_value": [{"methods": ["AM05 in VASP"], "why": "It ran, and gave no value of this that we count. Its report says: Elemental O couldn't be calculated in AM05, so there is no formation energy."}, {"methods": ["OFR2 in VASP"], "why": "Our set-up doesn't run it."}, {"methods": ["r²SCAN-L in VASP"], "why": "Our set-up doesn't run it."}]}